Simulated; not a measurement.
{"formula": "Co2MnSn", "space_group": "Fm-3m", "property": "formation and cohesive energy", "units": {"formation energy": "eV per atom", "cohesive energy": "eV per atom"}, "notes": ["A measured enthalpy of formation is usually for about 298 K, and from the elements in their standard states. It includes zero-point motion and the heat that the compound and its elements take up from 0 K, which a calculated formation energy leaves out.", "The measured volume is a single paper's, mostly at room temperature, and other papers' can differ from it by 1 or 2%.", "The starting structure is a measured one from the Crystallography Open Database, with 4 atoms in the primitive cell.", "Each ground state has the lowest of a few collinear magnetic orders, which needn't be the real crystal's.", "A method without structure_from relaxed the crystal itself. Its time sums all of its runs on this crystal, with any search of magnetic orders. A method with structure_from starts from that ground state, whose runs its time leaves out, and so does one with relaxed_again_from, which then relaxes the crystal by its own method. Runs on elements and free atoms, which many crystals share, are mostly left out too. Machines differ, so like runs' times can differ severalfold. K-points are counted before symmetry."], "notes_on_several_methods": [{"methods": ["r²SCAN", "r²SCAN+D3", "r²SCAN+D4", "r²SCAN, corrected for spin–orbit coupling"], "note": "Grey tin, the reference for Sn, really lies about 0.02 eV per atom below white tin, the metal (Mehl et al., arXiv:2010.07168), and r²SCAN makes that 0.13. So a metal's formation energy can be about 0.1 eV too high for each Sn atom, as our fit to measured intermetallics also finds, with a wide scatter. That changes its energy above competing phases only as far as elemental Sn is one of those competing phases."}], "measured": [{"quantity": "enthalpy of formation", "value": -0.162, "conditions": "give or take 0.029, at 298 K, by direct synthesis calorimetry, taken here to be of the form with space group Fm-3m", "source": "Yin et al., 2013"}, {"quantity": "cohesive energy", "value": 3.89, "conditions": "as an enthalpy, which we made from the first enthalpy of formation above and the elements' measured enthalpies of atomisation at 298 K", "source": "for the elements, McBride et al., NASA Glenn Coefficients for Calculating Thermodynamic Properties of Individual Species, 2002; Cox et al., CODATA Key Values for Thermodynamics, 1989", "remark": "Vibrations, and the free atoms' spin–orbit coupling, usually put such a value below the cohesive energy that is calculated without them, most of all with light or with heavy elements."}], "calculated": {"learned potentials": [{"method": "MACE-MPA-0 (a learned potential that was trained on PBE), at its own relaxed structure and not DFT's", "program": "UPET 0.3.1; MACE 0.3.16; ASE 3.30", "values": {"formation energy": -0.105}, "minus_measured": {"formation energy": 0.057}, "vCPU_hours": 0.18, "longest_run": "The learned potentials MACE-MPA-0, PET-MAD, PET-OMat and PET-OMATPES, relaxation in each (6 atoms): 28 s on 4 vCPUs (AMD EPYC)", "time_is_shared_with": ["PET-OMATPES", "PET-OMat"]}, {"method": "PET-OMat (a learned potential that was trained on PBE), at its own relaxed structure and not DFT's", "program": "UPET 0.3.1; MACE 0.3.16; ASE 3.30", "values": {"formation energy": -0.106}, "minus_measured": {"formation energy": 0.056}, "vCPU_hours": 0.18, "longest_run": "The learned potentials MACE-MPA-0, PET-MAD, PET-OMat and PET-OMATPES, relaxation in each (6 atoms): 28 s on 4 vCPUs (AMD EPYC)", "time_is_shared_with": ["PET-OMATPES", "MACE-MPA-0"]}, {"method": "PET-OMATPES (a learned potential that was trained on r²SCAN), at its own relaxed structure and not DFT's", "program": "UPET 0.3.1; MACE 0.3.16; ASE 3.30", "values": {"formation energy": -0.205}, "minus_measured": {"formation energy": -0.043}, "vCPU_hours": 0.18, "longest_run": "The learned potentials MACE-MPA-0, PET-MAD, PET-OMat and PET-OMATPES, relaxation in each (6 atoms): 28 s on 4 vCPUs (AMD EPYC)", "time_is_shared_with": ["PET-OMat", "MACE-MPA-0"], "notes_on_the_results": {"notes": ["In our tests against r²SCAN, PET-OMATPES's formation energies were typically 0.05 eV too low for each Mn (with a scatter of 0.07) and 0.1 eV too low for each Co (with a scatter of 0.1)."]}}], "the local density approximation": [{"method": "LDA", "program": "our DFT code", "notes": ["Its PAW files were made for PBE, and in tests two programs' LDA formation energies typically differed by 0.01 eV per atom, and by 0.02 in oxides."], "values": {"formation energy": -0.03}, "minus_measured": {"formation energy": 0.132}, "volume_above_measured_percent": -8.4, "magnetic_order": "ferromagnetic", "vCPU_hours": 1.1, "longest_run": "Our DFT code, LDA relaxation (8 atoms, 392 k-points, spin-polarised, 12 steps): 8.9 min on 4 vCPUs (Intel Xeon)"}], "GGAs": [{"method": "AM05", "program": "VASP 6.6.1", "values": {"formation energy": -0.106}, "minus_measured": {"formation energy": 0.056}, "volume_above_measured_percent": -5.7, "magnetic_order": "ferromagnetic", "notes_on_the_results": {"notes": ["Its formation energy is from ferromagnetic hcp Co (space group P6_3/mmc), fcc Mn (space group Fm-3m, not its usual form) and grey Sn (space group Fd-3m)."]}}, {"method": "BLYP", "program": "our DFT code", "values": {"formation energy": 0.043}, "minus_measured": {"formation energy": 0.205}, "volume_above_measured_percent": 3.7, "magnetic_order": "ferromagnetic", "vCPU_hours": 1.3, "longest_run": "Our DFT code, BLYP relaxation (8 atoms, 360 k-points, spin-polarised, 10 steps): 8.1 min on 4 vCPUs (Intel Xeon)"}, {"method": "PBE", "program": "VASP 6.6.1", "values": {"formation energy": -0.086}, "minus_measured": {"formation energy": 0.076}, "volume_above_measured_percent": -1.0, "magnetic_order": "ferromagnetic"}, {"method": "PBE", "program": "our DFT code", "values": {"formation energy": -0.084}, "minus_measured": {"formation energy": 0.078}, "volume_above_measured_percent": -1.1, "magnetic_order": "ferromagnetic", "vCPU_hours": 1.3, "longest_run": "Our DFT code, PBE relaxation (8 atoms, 392 k-points, spin-polarised, 11 steps): 8.6 min on 4 vCPUs (Intel Xeon)"}, {"method": "PBEsol", "program": "our DFT code", "values": {"formation energy": -0.082}, "minus_measured": {"formation energy": 0.08}, "volume_above_measured_percent": -5.4, "magnetic_order": "ferromagnetic", "vCPU_hours": 1.5, "longest_run": "Our DFT code, PBEsol relaxation (8 atoms, 392 k-points, spin-polarised, 10 steps): 8.0 min on 4 vCPUs (Intel Xeon)", "notes_on_the_results": {"notes": ["Its formation energy is from ferromagnetic hcp Co (space group P6_3/mmc), α-Mn (space group I-43m, taken as ferrimagnetic, unlike the real metal) and white Sn (space group I4_1/amd; PBEsol puts this form 26 meV per atom lower than grey Sn)."]}}, {"method": "PBEsol", "program": "VASP 6.6.1", "values": {"formation energy": -0.083}, "minus_measured": {"formation energy": 0.079}, "volume_above_measured_percent": -5.4, "magnetic_order": "ferromagnetic", "notes_on_the_results": {"notes": ["Its formation energy is from ferromagnetic hcp Co (space group P6_3/mmc), α-Mn (space group I-43m, taken as ferrimagnetic, unlike the real metal) and white Sn (space group I4_1/amd; PBEsol puts this form 30 meV per atom lower than grey Sn)."]}}, {"method": "revPBE", "program": "our DFT code", "values": {"formation energy": -0.091}, "minus_measured": {"formation energy": 0.071}, "volume_above_measured_percent": 0.8, "magnetic_order": "ferromagnetic", "vCPU_hours": 1.7, "longest_run": "Our DFT code, revPBE relaxation (8 atoms, 360 k-points, spin-polarised, 7 steps): 5.3 min on 4 vCPUs (Intel Xeon)"}, {"method": "RPBE", "program": "our DFT code", "values": {"formation energy": -0.092}, "minus_measured": {"formation energy": 0.07}, "volume_above_measured_percent": 1.6, "magnetic_order": "ferromagnetic", "vCPU_hours": 1.1, "longest_run": "Our DFT code, RPBE relaxation (8 atoms, 360 k-points, spin-polarised, 8 steps): 6.2 min on 4 vCPUs (Intel Xeon)"}], "GGAs with dispersion forces": [{"method": "BEEF-vdW", "program": "VASP 6.6.1", "values": {"formation energy": -0.115}, "minus_measured": {"formation energy": 0.047}, "volume_above_measured_percent": 0.4, "magnetic_order": "ferromagnetic"}, {"method": "optB86b-vdW", "program": "VASP 6.6.1", "values": {"formation energy": -0.099}, "minus_measured": {"formation energy": 0.063}, "volume_above_measured_percent": -3.5, "magnetic_order": "ferromagnetic", "notes_on_the_results": {"notes": ["Its formation energy is from ferromagnetic hcp Co (space group P6_3/mmc), antiferromagnetic γ-Mn (space group I4/mmm, not its usual form) and white Sn (space group I4_1/amd; optB86b-vdW puts this form 23 meV per atom lower than grey Sn)."]}}, {"method": "optB88-vdW", "program": "VASP 6.6.1", "values": {"formation energy": -0.074}, "minus_measured": {"formation energy": 0.088}, "volume_above_measured_percent": -1.6, "magnetic_order": "ferromagnetic"}, {"method": "PBE+D3", "program": "our DFT code", "values": {"formation energy": -0.14}, "minus_measured": {"formation energy": 0.022}, "volume_above_measured_percent": -4.1, "magnetic_order": "ferromagnetic", "vCPU_hours": 2.0, "longest_run": "Our DFT code, PBE+D3 relaxation (8 atoms, 392 k-points, spin-polarised, 12 steps): 9.2 min on 4 vCPUs (Intel Xeon)", "notes_on_the_results": {"notes": ["Its formation energy is from ferromagnetic hcp Co (space group P6_3/mmc), antiferromagnetic γ-Mn (space group I4/mmm, not its usual form) and white Sn (space group I4_1/amd; PBE+D3 puts this form 49 meV per atom lower than grey Sn)."]}}, {"method": "rev-vdW-DF2", "program": "VASP 6.6.1", "values": {"formation energy": -0.093}, "minus_measured": {"formation energy": 0.069}, "volume_above_measured_percent": -3.1, "magnetic_order": "ferromagnetic"}, {"method": "revPBE+D3", "program": "our DFT code", "values": {"formation energy": -0.174}, "minus_measured": {"formation energy": -0.012}, "volume_above_measured_percent": -5.0, "magnetic_order": "ferromagnetic", "vCPU_hours": 2.4, "longest_run": "Our DFT code, revPBE+D3 relaxation (8 atoms, 392 k-points, spin-polarised, 10 steps): 8.1 min on 4 vCPUs (Intel Xeon)", "notes_on_the_results": {"notes": ["Its formation energy is from ferromagnetic hcp Co (space group P6_3/mmc), antiferromagnetic γ-Mn (space group I4/mmm, not its usual form) and white Sn (space group I4_1/amd; revPBE+D3 puts this form 96 meV per atom lower than grey Sn)."]}}, {"method": "rVV10", "program": "VASP 6.6.1", "values": {"formation energy": -0.051}, "minus_measured": {"formation energy": 0.111}, "volume_above_measured_percent": 0.2, "magnetic_order": "ferromagnetic"}, {"method": "vdW-DF-cx", "program": "VASP 6.6.1", "values": {"formation energy": -0.108}, "minus_measured": {"formation energy": 0.054}, "volume_above_measured_percent": -4.7, "magnetic_order": "ferromagnetic", "notes_on_the_results": {"notes": ["Its formation energy is from ferromagnetic hcp Co (space group P6_3/mmc), antiferromagnetic fcc Mn (space group Fm-3m, not its usual form) and white Sn (space group I4_1/amd; vdW-DF-cx puts this form 56 meV per atom lower than grey Sn)."]}}, {"method": "vdW-DF2", "program": "VASP 6.6.1", "values": {"formation energy": 0.045}, "minus_measured": {"formation energy": 0.207}, "volume_above_measured_percent": 6.3, "magnetic_order": "ferromagnetic"}, {"method": "vdW-DF3-opt2", "program": "VASP 6.6.1", "values": {"formation energy": -0.09}, "minus_measured": {"formation energy": 0.072}, "volume_above_measured_percent": -3.5, "magnetic_order": "ferromagnetic", "notes_on_the_results": {"notes": ["Its formation energy is from ferromagnetic hcp Co (space group P6_3/mmc), antiferromagnetic fcc Mn (space group Fm-3m, not its usual form) and white Sn (space group I4_1/amd; vdW-DF3-opt2 puts this form 13 meV per atom lower than grey Sn)."]}}, {"method": "BEEF-vdW, with its ensemble's spread", "program": "VASP 6.6.1", "relaxed_again_from": "r²SCAN", "magnetic_order_of_its_ground_state": "ferromagnetic", "uncertainty_of_the_calculation": {"formation energy": 0.12}, "values": {"formation energy": -0.115}, "minus_measured": {"formation energy": 0.047}}], "meta-GGAs": [{"method": "LAK", "program": "VASP 6.6.1", "values": {"formation energy": 0.032}, "minus_measured": {"formation energy": 0.194}, "volume_above_measured_percent": 4.8, "magnetic_order": "ferromagnetic", "notes_on_the_results": {"notes": ["Its formation energy is from ferromagnetic fcc Co (space group Fm-3m; LAK puts this form 66 meV per atom lower than hcp Co), antiferromagnetic δ-Mn (space group Im-3m, not its usual form) and grey Sn (space group Fd-3m)."]}}, {"method": "MS2", "program": "VASP 6.6.1", "notes": ["In our tests on magnetic metals, MS2's runs in VASP on one structure settled in states up to 0.17 eV per atom apart."], "values": {"formation energy": -0.286}, "minus_measured": {"formation energy": -0.124}, "volume_above_measured_percent": -4.7, "magnetic_order": "ferromagnetic", "notes_on_the_results": {"notes": ["Its formation energy is from ferromagnetic fcc Co (space group Fm-3m, not its usual form), antiferromagnetic distorted δ-Mn (space group I4/mmm, not its usual form) and white Sn (space group I4_1/amd; MS2 puts this form 101 meV per atom lower than grey Sn)."]}}, {"method": "OFR2", "program": "VASP 6.6.1", "notes": ["In our tests this functional took one or more elements, which it isn't run on, to energies that seem too low by over 0.1 eV per atom. A compound could do the same."], "values": {"formation energy": -0.142}, "minus_measured": {"formation energy": 0.02}, "volume_above_measured_percent": -4.8, "magnetic_order": "ferromagnetic"}, {"method": "r²SCAN", "program": "our DFT code", "values": {"formation energy": -0.132, "cohesive energy": 4.12}, "minus_measured": {"formation energy": 0.03, "cohesive energy": 0.23}, "volume_above_measured_percent": -2.9, "magnetic_order": "ferromagnetic", "vCPU_hours": 1.6, "longest_run": "Our DFT code, r²SCAN relaxation (16 atoms, 200 k-points, spin-polarised, 8 steps): 1.9 min on 16 vCPUs (AMD EPYC)"}, {"method": "r²SCAN", "program": "VASP 6.6.1", "values": {"formation energy": -0.127, "cohesive energy": 4.09}, "minus_measured": {"formation energy": 0.035, "cohesive energy": 0.2}, "volume_above_measured_percent": -2.9, "magnetic_order": "ferromagnetic"}, {"method": "r²SCAN+D3", "program": "our DFT code", "values": {"formation energy": -0.17}, "minus_measured": {"formation energy": -0.008}, "volume_above_measured_percent": -4.3, "magnetic_order": "ferromagnetic", "vCPU_hours": 0.91, "longest_run": "Our DFT code, r²SCAN+D3 relaxation (8 atoms, 392 k-points, spin-polarised, 8 steps): 89 s on 16 vCPUs (AMD EPYC)", "notes_on_the_results": {"notes": ["Its formation energy is from ferromagnetic fcc Co (space group Fm-3m; r²SCAN+D3 puts this form 24 meV per atom lower than hcp Co), antiferromagnetic δ-Mn (space group Im-3m, not its usual form) and grey Sn (space group Fd-3m)."]}}, {"method": "r²SCAN+D4", "program": "our DFT code", "values": {"formation energy": -0.159}, "minus_measured": {"formation energy": 0.003}, "volume_above_measured_percent": -3.8, "magnetic_order": "ferromagnetic", "vCPU_hours": 0.87, "longest_run": "Our DFT code, r²SCAN+D4 relaxation (8 atoms, 392 k-points, spin-polarised, 7 steps): 77 s on 16 vCPUs (AMD EPYC)", "notes_on_the_results": {"notes": ["Its formation energy is from ferromagnetic fcc Co (space group Fm-3m; r²SCAN+D4 puts this form 26 meV per atom lower than hcp Co), antiferromagnetic δ-Mn (space group Im-3m, not its usual form) and grey Sn (space group Fd-3m)."]}}, {"method": "r²SCAN+rVV10", "program": "our DFT code", "values": {"formation energy": -0.165, "cohesive energy": 4.39}, "minus_measured": {"formation energy": -0.003, "cohesive energy": 0.5}, "volume_above_measured_percent": -4.0, "magnetic_order": "ferromagnetic", "vCPU_hours": 0.94, "longest_run": "Our DFT code, r²SCAN+rVV10 single point (8 atoms, 432 k-points, spin-polarised, light settings): 76 s on 4 vCPUs (AMD EPYC)", "notes_on_the_results": {"notes": ["Its formation energy is from ferromagnetic fcc Co (space group Fm-3m, lower in r²SCAN+rVV10 than its usual form), antiferromagnetic δ-Mn (space group Im-3m, lower in r²SCAN+rVV10 than its usual form) and grey Sn (space group Fd-3m)."]}}, {"method": "r²SCAN+rVV10, corrected for spin–orbit coupling", "program": "our DFT code", "structure_from": "r²SCAN+rVV10", "spin_orbit_shift_from": {"formation energy": "r²SCAN+rVV10+SOC in our DFT code", "cohesive energy": "r²SCAN+rVV10+SOC in our DFT code"}, "values": {"formation energy": -0.164}, "minus_measured": {"formation energy": -0.002}, "vCPU_hours": 0.23, "longest_run": "Our DFT code, r²SCAN+rVV10+SOC single point with density of states (4 atoms, 14×14×14 k-mesh): 52 s on 16 vCPUs (AMD EPYC)", "notes_on_the_results": {"notes": ["Its formation energy is from ferromagnetic fcc Co (space group Fm-3m, lower in r²SCAN+rVV10 than its usual form), antiferromagnetic δ-Mn (space group Im-3m, lower in r²SCAN+rVV10 than its usual form) and grey Sn (space group Fd-3m)."]}}, {"method": "r²SCAN, corrected for spin–orbit coupling", "program": "our DFT code", "structure_from": "r²SCAN", "spin_orbit_shift_from": {"formation energy": "r²SCAN+SOC in our DFT code", "cohesive energy": "r²SCAN+SOC in our DFT code"}, "values": {"formation energy": -0.131}, "minus_measured": {"formation energy": 0.031}, "vCPU_hours": 0.16, "longest_run": "Our DFT code, r²SCAN+SOC single point with density of states (4 atoms, 14×14×14 k-mesh): 2.4 min on 4 vCPUs (AMD EPYC)"}], "hybrid functionals": [{"method": "B3LYP", "program": "our DFT code", "values": {"formation energy": -0.041}, "minus_measured": {"formation energy": 0.121}, "volume_above_measured_percent": 10.5, "magnetic_order": "antiferromagnetic", "vCPU_hours": 13, "longest_run": "Our DFT code, B3LYP relaxation (8 atoms, 256 k-points, spin-polarised, 5 steps): 18 min on 16 vCPUs (AMD EPYC)", "notes_on_the_results": {"notes": ["Its formation energy is from ferromagnetic fcc Co (space group Fm-3m; B3LYP puts this form 191 meV per atom lower than hcp Co), antiferromagnetic δ-Mn (space group Im-3m, not its usual form) and grey Sn (space group Fd-3m)."]}}, {"method": "HSE06", "program": "our DFT code", "values": {"formation energy": -0.151}, "minus_measured": {"formation energy": 0.011}, "volume_above_measured_percent": 8.1, "magnetic_order": "antiferromagnetic", "vCPU_hours": 8.2, "longest_run": "Our DFT code, HSE06 relaxation (8 atoms, 256 k-points, spin-polarised, 5 steps): 9.1 min on 16 vCPUs (AMD EPYC)", "notes_on_the_results": {"notes": ["Its formation energy is from ferromagnetic fcc Co (space group Fm-3m; HSE06 puts this form 146 meV per atom lower than hcp Co), antiferromagnetic δ-Mn (space group Im-3m, not its usual form) and grey Sn (space group Fd-3m)."]}}, {"method": "HSEsol", "program": "our DFT code", "values": {"formation energy": -0.165}, "minus_measured": {"formation energy": -0.003}, "volume_above_measured_percent": 2.6, "magnetic_order": "antiferromagnetic", "vCPU_hours": 6.8, "longest_run": "Our DFT code, HSEsol relaxation (8 atoms, 256 k-points, spin-polarised, 4 steps): 7.3 min on 16 vCPUs (AMD EPYC)", "notes_on_the_results": {"notes": ["Its formation energy is from ferromagnetic fcc Co (space group Fm-3m; HSEsol puts this form 172 meV per atom lower than hcp Co), antiferromagnetic δ-Mn (space group Im-3m, not its usual form) and grey Sn (space group Fd-3m)."]}}, {"method": "PBE0", "program": "our DFT code", "values": {"formation energy": -0.162}, "minus_measured": {"formation energy": 0.0}, "volume_above_measured_percent": 7.4, "magnetic_order": "antiferromagnetic", "vCPU_hours": 11, "longest_run": "Our DFT code, PBE0 relaxation (8 atoms, 256 k-points, spin-polarised, 5 steps): 14 min on 16 vCPUs (AMD EPYC)", "notes_on_the_results": {"notes": ["Its formation energy is from ferromagnetic fcc Co (space group Fm-3m; PBE0 puts this form 130 meV per atom lower than hcp Co), antiferromagnetic δ-Mn (space group Im-3m, not its usual form) and grey Sn (space group Fd-3m)."]}}, {"method": "r²SCAN0", "program": "our DFT code", "values": {"formation energy": -0.186}, "minus_measured": {"formation energy": -0.024}, "volume_above_measured_percent": 11.3, "magnetic_order": "antiferromagnetic, undecided", "vCPU_hours": 14, "longest_run": "Our DFT code, r²SCAN0 relaxation (8 atoms, 256 k-points, spin-polarised, 7 steps): 18 min on 16 vCPUs (AMD EPYC)", "notes_on_the_results": {"notes": ["Its formation energy is from hcp Co (space group P6_3/mmc, antiferromagnetic in the lowest state that our search found in r²SCAN0, unlike the real metal), antiferromagnetic δ-Mn (space group Im-3m, not its usual form) and grey Sn (space group Fd-3m)."]}}, {"method": "r²SCANh", "program": "our DFT code", "values": {"formation energy": -0.088}, "minus_measured": {"formation energy": 0.074}, "volume_above_measured_percent": 3.9, "magnetic_order": "antiferromagnetic, undecided", "vCPU_hours": 8.3, "longest_run": "Our DFT code, r²SCANh relaxation (8 atoms, 256 k-points, spin-polarised, 4 steps): 7.9 min on 16 vCPUs (AMD EPYC)", "notes_on_the_results": {"notes": ["Its formation energy is from ferromagnetic fcc Co (space group Fm-3m; r²SCANh puts this form 136 meV per atom lower than hcp Co), antiferromagnetic δ-Mn (space group Im-3m, not its usual form) and grey Sn (space group Fd-3m)."]}}, {"method": "HSE06, corrected for spin–orbit coupling", "program": "our DFT code", "structure_from": "HSE06", "spin_orbit_shift_from": {"formation energy": "r²SCAN+SOC in our DFT code"}, "values": {"formation energy": -0.15}, "minus_measured": {"formation energy": 0.012}, "vCPU_hours": 0.75, "longest_run": "Our DFT code, r²SCAN+SOC single point with density of states (8 atoms, 196 k-points, 1,568-point k-mesh for the density of states): 2.8 min on 16 vCPUs (AMD EPYC)", "notes_on_the_results": {"notes": ["Its formation energy is from ferromagnetic fcc Co (space group Fm-3m; HSE06 puts this form 146 meV per atom lower than hcp Co), antiferromagnetic δ-Mn (space group Im-3m, not its usual form) and grey Sn (space group Fd-3m)."]}}]}, "without_a_value": [{"methods": ["PBE+U in our DFT code"], "why": "Our set-up doesn't run it: PBE+U's Hubbard U and elements' energies were fitted to oxides, and don't hold in an alloy."}, {"methods": ["SCAN in VASP"], "why": "Our set-up doesn't run it."}, {"methods": ["revTPSS in VASP"], "why": "Our set-up doesn't run it."}, {"methods": ["r²SCAN-L in VASP"], "why": "Our set-up doesn't run it."}, {"methods": ["AFQMC on cohesion, on r²SCAN in our DFT code"], "why": "Our set-up doesn't run it: As it's set up here, AFQMC walks closed shells at one k-point, so it takes only an insulator without moments, and this crystal isn't one."}, {"methods": ["diffusion Monte Carlo on cohesion, on r²SCAN in our DFT code"], "why": "Our set-up doesn't run it: As it's set up here, diffusion Monte Carlo takes only an insulator without moments, and this crystal isn't one."}, {"methods": ["the RPA on formation and cohesion, on r²SCAN in our DFT code"], "why": "It ran, and gave no value of this that we count. Its report says: This result is too unsure to count as a result, since Co₂MnSn's electrons didn't settle in the same state in all of its runs."}], "notes_on_the_results": {"notes_on_several_methods": [{"methods": ["BLYP", "PBE", "revPBE", "RPBE", "BEEF-vdW"], "note": "Its formation energy is from ferromagnetic hcp Co (space group P6_3/mmc), α-Mn (space group I-43m, taken as ferrimagnetic, unlike the real metal) and grey Sn (space group Fd-3m)."}, {"methods": ["optB88-vdW", "rev-vdW-DF2", "rVV10", "vdW-DF2", "OFR2"], "note": "Its formation energy is from ferromagnetic hcp Co (space group P6_3/mmc), antiferromagnetic γ-Mn (space group I4/mmm, not its usual form) and grey Sn (space group Fd-3m)."}, {"methods": ["r²SCAN", "r²SCAN, corrected for spin–orbit coupling"], "note": "Its formation energy is from ferromagnetic fcc Co (space group Fm-3m, lower in r²SCAN than its usual form), antiferromagnetic δ-Mn (space group Im-3m, lower in r²SCAN than its usual form) and grey Sn (space group Fd-3m)."}]}}